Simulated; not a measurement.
{"formula": "SrCN2", "space_group": "R-3m", "property": "cell", "units": {"volume": "Å³ per atom", "a": "Å", "c": "Å"}, "notes": ["The measured volume is a single paper's, mostly at room temperature, and other papers' can differ from it by 1 or 2%.", "A calculated cell leaves out zero-point and thermal expansion, unless its method names them.", "The starting structure is a measured one from the Crystallography Open Database, with 4 atoms in the primitive cell.", "A method without structure_from relaxed the crystal itself. Its time sums all of its runs on this crystal, with any search of magnetic orders. A method with structure_from starts from that ground state, whose runs its time leaves out, and so does one with relaxed_again_from, which then relaxes the crystal by its own method. Runs on elements and free atoms, which many crystals share, are mostly left out too. Machines differ, so like runs' times can differ severalfold. K-points are counted before symmetry."], "measured": [{"quantity": "volume", "value": 17.12, "conditions": "at an unlisted temperature", "source": "Liao and Dronskowski, Acta Crystallographica E, 2004; COD 2204347"}, {"quantity": "a", "value": 3.973, "conditions": "at an unlisted temperature", "source": "Liao and Dronskowski, Acta Crystallographica E, 2004; COD 2204347"}, {"quantity": "c", "value": 15.028, "conditions": "at an unlisted temperature", "source": "Liao and Dronskowski, Acta Crystallographica E, 2004; COD 2204347"}], "calculated": {"the local density approximation": [{"method": "LDA", "program": "our DFT code", "values": {"volume": 16.24, "a": 3.878, "c": 14.957}, "minus_measured": {"volume": -0.88, "a": -0.095, "c": -0.071}, "volume_above_measured_percent": -5.2, "vCPU_hours": 0.023, "longest_run": "Our DFT code, LDA single point (4 atoms, 675 k-points): 5 s on 4 vCPUs (AMD EPYC)"}], "GGAs": [{"method": "AM05", "program": "VASP 6.6.1", "values": {"volume": 17.14, "a": 3.972, "c": 15.053}, "minus_measured": {"volume": 0.02, "a": -0.001, "c": 0.025}, "volume_above_measured_percent": 0.1}, {"method": "BLYP", "program": "our DFT code", "values": {"volume": 18.04, "a": 4.044, "c": 15.286}, "minus_measured": {"volume": 0.92, "a": 0.071, "c": 0.258}, "volume_above_measured_percent": 5.4, "vCPU_hours": 0.019, "longest_run": "Our DFT code, BLYP relaxation (4 atoms, 196 k-points, 6 steps): 4 s on 4 vCPUs (AMD EPYC)"}, {"method": "PBE", "program": "VASP 6.6.1", "values": {"volume": 17.52, "a": 4.004, "c": 15.149}, "minus_measured": {"volume": 0.4, "a": 0.031, "c": 0.121}, "volume_above_measured_percent": 2.4}, {"method": "PBE", "program": "our DFT code", "values": {"volume": 17.53, "a": 4.003, "c": 15.158}, "minus_measured": {"volume": 0.41, "a": 0.03, "c": 0.13}, "volume_above_measured_percent": 2.4, "vCPU_hours": 0.02, "longest_run": "Our DFT code, PBE relaxation (4 atoms, 196 k-points, 5 steps): 4 s on 4 vCPUs (AMD EPYC)"}, {"method": "PBEsol", "program": "our DFT code", "values": {"volume": 16.86, "a": 3.942, "c": 15.033}, "minus_measured": {"volume": -0.26, "a": -0.031, "c": 0.005}, "volume_above_measured_percent": -1.5, "vCPU_hours": 0.023, "longest_run": "Our DFT code, PBEsol relaxation (4 atoms, 196 k-points, 6 steps): 4 s on 4 vCPUs (AMD EPYC)"}, {"method": "PBEsol", "program": "VASP 6.6.1", "values": {"volume": 16.88, "a": 3.944, "c": 15.032}, "minus_measured": {"volume": -0.24, "a": -0.029, "c": 0.004}, "volume_above_measured_percent": -1.4}, {"method": "revPBE", "program": "our DFT code", "values": {"volume": 18.08, "a": 4.057, "c": 15.221}, "minus_measured": {"volume": 0.96, "a": 0.084, "c": 0.193}, "volume_above_measured_percent": 5.6, "vCPU_hours": 0.021, "longest_run": "Our DFT code, revPBE single point (4 atoms, 675 k-points): 5 s on 4 vCPUs (AMD EPYC)"}, {"method": "RPBE", "program": "our DFT code", "values": {"volume": 18.25, "a": 4.072, "c": 15.25}, "minus_measured": {"volume": 1.13, "a": 0.099, "c": 0.222}, "volume_above_measured_percent": 6.6, "vCPU_hours": 0.027, "longest_run": "Our DFT code, RPBE relaxation (4 atoms, 196 k-points, 6 steps): 4 s on 4 vCPUs (AMD EPYC)"}], "GGAs with dispersion forces": [{"method": "BEEF-vdW", "program": "VASP 6.6.1", "values": {"volume": 17.77, "a": 4.023, "c": 15.216}, "minus_measured": {"volume": 0.65, "a": 0.05, "c": 0.188}, "volume_above_measured_percent": 3.8}, {"method": "optB86b-vdW", "program": "VASP 6.6.1", "values": {"volume": 17.03, "a": 3.945, "c": 15.16}, "minus_measured": {"volume": -0.09, "a": -0.028, "c": 0.132}, "volume_above_measured_percent": -0.5}, {"method": "optB88-vdW", "program": "VASP 6.6.1", "values": {"volume": 17.1, "a": 3.95, "c": 15.185}, "minus_measured": {"volume": -0.02, "a": -0.023, "c": 0.157}, "volume_above_measured_percent": -0.1}, {"method": "PBE+D3", "program": "our DFT code", "values": {"volume": 17.17, "a": 3.964, "c": 15.148}, "minus_measured": {"volume": 0.05, "a": -0.009, "c": 0.12}, "volume_above_measured_percent": 0.3, "vCPU_hours": 0.026, "longest_run": "Our DFT code, PBE+D3 single point (4 atoms, 675 k-points): 5 s on 4 vCPUs (AMD EPYC)"}, {"method": "rev-vdW-DF2", "program": "VASP 6.6.1", "values": {"volume": 17.08, "a": 3.95, "c": 15.169}, "minus_measured": {"volume": -0.04, "a": -0.023, "c": 0.141}, "volume_above_measured_percent": -0.2}, {"method": "revPBE+D3", "program": "our DFT code", "values": {"volume": 17.63, "a": 3.989, "c": 15.351}, "minus_measured": {"volume": 0.51, "a": 0.016, "c": 0.323}, "volume_above_measured_percent": 3.0, "vCPU_hours": 0.021, "longest_run": "Our DFT code, revPBE+D3 single point with band energies (4 atoms, 196 k-points, bands at 99 k-points): 5 s on 4 vCPUs (AMD EPYC)"}, {"method": "rVV10", "program": "VASP 6.6.1", "values": {"volume": 17.25, "a": 3.963, "c": 15.218}, "minus_measured": {"volume": 0.13, "a": -0.01, "c": 0.19}, "volume_above_measured_percent": 0.8}, {"method": "vdW-DF-cx", "program": "VASP 6.6.1", "values": {"volume": 16.99, "a": 3.945, "c": 15.121}, "minus_measured": {"volume": -0.13, "a": -0.028, "c": 0.093}, "volume_above_measured_percent": -0.8}, {"method": "vdW-DF2", "program": "VASP 6.6.1", "values": {"volume": 17.93, "a": 4.019, "c": 15.383}, "minus_measured": {"volume": 0.81, "a": 0.046, "c": 0.355}, "volume_above_measured_percent": 4.7}, {"method": "vdW-DF3-opt2", "program": "VASP 6.6.1", "values": {"volume": 16.95, "a": 3.937, "c": 15.152}, "minus_measured": {"volume": -0.17, "a": -0.036, "c": 0.124}, "volume_above_measured_percent": -1.0}], "meta-GGAs": [{"method": "LAK", "program": "VASP 6.6.1", "values": {"volume": 17.42, "a": 3.988, "c": 15.173}, "minus_measured": {"volume": 0.3, "a": 0.015, "c": 0.145}, "volume_above_measured_percent": 1.8}, {"method": "MS2", "program": "VASP 6.6.1", "values": {"volume": 17.18, "a": 3.971, "c": 15.097}, "minus_measured": {"volume": 0.06, "a": -0.002, "c": 0.069}, "volume_above_measured_percent": 0.4}, {"method": "OFR2", "program": "VASP 6.6.1", "values": {"volume": 16.9, "a": 3.948, "c": 15.02}, "minus_measured": {"volume": -0.22, "a": -0.025, "c": -0.008}, "volume_above_measured_percent": -1.3}, {"method": "revTPSS", "program": "VASP 6.6.1", "values": {"volume": 17.41, "a": 3.998, "c": 15.095}, "minus_measured": {"volume": 0.29, "a": 0.025, "c": 0.067}, "volume_above_measured_percent": 1.7}, {"method": "r²SCAN", "program": "our DFT code", "values": {"volume": 17.19, "a": 3.973, "c": 15.095}, "minus_measured": {"volume": 0.07, "a": 0.0, "c": 0.067}, "volume_above_measured_percent": 0.4, "vCPU_hours": 0.032, "longest_run": "Our DFT code, r²SCAN relaxation (4 atoms, 196 k-points, 6 steps): 7 s on 4 vCPUs (Intel Xeon 6975P-C)"}, {"method": "r²SCAN", "program": "VASP 6.6.1", "values": {"volume": 17.19, "a": 3.973, "c": 15.086}, "minus_measured": {"volume": 0.07, "a": 0.0, "c": 0.058}, "volume_above_measured_percent": 0.4}, {"method": "r²SCAN", "program": "ABINIT 10.8.3", "values": {"volume": 17.24, "a": 3.979, "c": 15.087}, "minus_measured": {"volume": 0.12, "a": 0.006, "c": 0.059}, "volume_above_measured_percent": 0.7}, {"method": "r²SCAN+D3", "program": "our DFT code", "values": {"volume": 17.02, "a": 3.952, "c": 15.096}, "minus_measured": {"volume": -0.1, "a": -0.021, "c": 0.068}, "volume_above_measured_percent": -0.6, "vCPU_hours": 0.029, "longest_run": "Our DFT code, r²SCAN+D3 single point (4 atoms, 675 k-points): 7 s on 4 vCPUs (AMD EPYC)"}, {"method": "r²SCAN+D4", "program": "our DFT code", "values": {"volume": 17.05, "a": 3.957, "c": 15.09}, "minus_measured": {"volume": -0.07, "a": -0.016, "c": 0.062}, "volume_above_measured_percent": -0.4, "vCPU_hours": 0.028, "longest_run": "Our DFT code, r²SCAN+D4 single point (4 atoms, 675 k-points): 7 s on 4 vCPUs (AMD EPYC)"}, {"method": "r²SCAN+rVV10", "program": "our DFT code", "values": {"volume": 16.97, "a": 3.947, "c": 15.091}, "minus_measured": {"volume": -0.15, "a": -0.026, "c": 0.063}, "volume_above_measured_percent": -0.9, "vCPU_hours": 0.033, "longest_run": "Our DFT code, r²SCAN+rVV10 single point with band energies (4 atoms, 196 k-points, bands at 15 k-points): 10 s on 4 vCPUs (AMD EPYC 7R43)"}, {"method": "r²SCAN-L", "program": "VASP 6.6.1", "values": {"volume": 17.11, "a": 3.967, "c": 15.064}, "minus_measured": {"volume": -0.01, "a": -0.006, "c": 0.036}, "volume_above_measured_percent": -0.1}, {"method": "SCAN", "program": "VASP 6.6.1", "values": {"volume": 16.94, "a": 3.944, "c": 15.091}, "minus_measured": {"volume": -0.18, "a": -0.029, "c": 0.063}, "volume_above_measured_percent": -1.0}], "hybrid functionals": [{"method": "B3LYP", "program": "our DFT code", "values": {"volume": 17.65, "a": 4.014, "c": 15.177}, "minus_measured": {"volume": 0.53, "a": 0.041, "c": 0.149}, "volume_above_measured_percent": 3.1, "vCPU_hours": 0.08, "longest_run": "Our DFT code, r²SCAN relaxation (4 atoms, 196 k-points, 6 steps): 7 s on 4 vCPUs (Intel Xeon 6975P-C)"}, {"method": "HSE06", "program": "our DFT code", "values": {"volume": 17.24, "a": 3.983, "c": 15.06}, "minus_measured": {"volume": 0.12, "a": 0.01, "c": 0.032}, "volume_above_measured_percent": 0.7, "vCPU_hours": 0.11, "longest_run": "Our DFT code, HSE06 relaxation (4 atoms, 49 k-points, 4 steps): 8 s on 16 vCPUs (Intel Xeon)"}, {"method": "HSE06", "program": "VASP 6.6.1", "values": {"volume": 17.28, "a": 3.988, "c": 15.05}, "minus_measured": {"volume": 0.16, "a": 0.015, "c": 0.022}, "volume_above_measured_percent": 0.9}, {"method": "HSE06+D3", "program": "our DFT code", "values": {"volume": 16.75, "a": 3.931, "c": 15.021}, "minus_measured": {"volume": -0.37, "a": -0.042, "c": -0.007}, "volume_above_measured_percent": -2.2, "vCPU_hours": 0.099, "longest_run": "Our DFT code, HSE06+D3 relaxation (4 atoms, 49 k-points, 5 steps): 9 s on 16 vCPUs (Intel Xeon)"}, {"method": "HSEsol", "program": "our DFT code", "values": {"volume": 16.77, "a": 3.939, "c": 14.973}, "minus_measured": {"volume": -0.35, "a": -0.034, "c": -0.055}, "volume_above_measured_percent": -2.1, "vCPU_hours": 0.33, "longest_run": "Our DFT code, HSEsol relaxation (4 atoms, 49 k-points, 5 steps): 60 s on 16 vCPUs (Intel Xeon)"}, {"method": "PBE0", "program": "our DFT code", "values": {"volume": 17.24, "a": 3.983, "c": 15.055}, "minus_measured": {"volume": 0.12, "a": 0.01, "c": 0.027}, "volume_above_measured_percent": 0.7, "vCPU_hours": 0.11, "longest_run": "Our DFT code, PBE0 relaxation (4 atoms, 49 k-points, 4 steps): 11 s on 16 vCPUs (Intel Xeon)"}, {"method": "r²SCAN0", "program": "our DFT code", "values": {"volume": 17.07, "a": 3.967, "c": 15.034}, "minus_measured": {"volume": -0.05, "a": -0.006, "c": 0.006}, "volume_above_measured_percent": -0.3, "vCPU_hours": 0.082, "longest_run": "Our DFT code, r²SCAN relaxation (4 atoms, 196 k-points, 6 steps): 7 s on 4 vCPUs (Intel Xeon 6975P-C)"}, {"method": "r²SCANh", "program": "our DFT code", "values": {"volume": 17.15, "a": 3.971, "c": 15.07}, "minus_measured": {"volume": 0.03, "a": -0.002, "c": 0.042}, "volume_above_measured_percent": 0.2, "vCPU_hours": 0.16, "longest_run": "Our DFT code, r²SCANh relaxation (4 atoms, 49 k-points, 4 steps): 23 s on 16 vCPUs (Intel Xeon)"}]}}